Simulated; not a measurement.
{"formula": "Nb2AlC", "space_group": "P6_3/mmc", "property": "sound and Debye temperature", "units": {"longitudinal speed of sound": "km/s", "transverse speed of sound": "km/s", "Debye temperature": "K"}, "notes": ["The starting structure is a calculated one from the Materials Project, with 8 atoms in the primitive cell.", "A method without structure_from relaxed the crystal itself. Its time sums all of its runs on this crystal, with any search of magnetic orders. A method with structure_from starts from that ground state, whose runs its time leaves out, and so does one with relaxed_again_from, which then relaxes the crystal by its own method. Runs on elements and free atoms, which many crystals share, are mostly left out too. Machines differ, so like runs' times can differ severalfold. K-points are counted before symmetry."], "notes_on_several_methods": [{"methods": ["B3LYP, from the polycrystal's moduli", "PBE0, from the polycrystal's moduli", "r²SCAN0, from the polycrystal's moduli", "r²SCANh, from the polycrystal's moduli"], "note": "With unscreened exchange a metal's shear constants may be further off."}, {"methods": ["B3LYP, from the polycrystal's moduli", "HSE06+D3, from the polycrystal's moduli", "HSE06, from the polycrystal's moduli", "HSEsol, from the polycrystal's moduli", "PBE0, from the polycrystal's moduli", "r²SCAN0, from the polycrystal's moduli", "r²SCANh, from the polycrystal's moduli"], "note": "Those differ slightly, which adds to the error of any difference between the runs, and can by itself fail a check."}], "caution": "Some of these results are doubtful; see the notes after them.", "measured": [{"quantity": "longitudinal speed of sound", "value": 7.12, "conditions": "by ultrasonic pulse echo, on a polycrystal", "source": "Hettinger et al., Physical Review B, 2005"}, {"quantity": "transverse speed of sound", "value": 4.31, "conditions": "by ultrasonic pulse echo, on a polycrystal", "source": "Hettinger et al., Physical Review B, 2005"}, {"quantity": "Debye temperature", "value": 577, "conditions": "from the mean speed of sound, on a polycrystal", "source": "Hettinger et al., Physical Review B, 2005"}], "calculated": {"the local density approximation": [{"method": "LDA, from the elastic constants", "program": "our DFT code", "structure_from": "LDA", "calculation": "Christoffel's equation for sound", "values": {"longitudinal speed of sound": 7.35, "transverse speed of sound": 4.34, "Debye temperature": 591}, "minus_measured": {"longitudinal speed of sound": 0.23, "transverse speed of sound": 0.03, "Debye temperature": 14}, "vCPU_hours": 0.3, "longest_run": "Our DFT code, LDA relaxation in a fixed cell for the elastic constants (8 atoms, 2,420 k-points, 5 steps): 27 s on 16 vCPUs (AMD EPYC)"}], "GGAs": [{"method": "AM05, from the elastic constants", "program": "VASP 6.6.1", "structure_from": "AM05", "calculation": "Christoffel's equation for sound", "values": {"longitudinal speed of sound": 7.34, "transverse speed of sound": 4.35, "Debye temperature": 590}, "minus_measured": {"longitudinal speed of sound": 0.22, "transverse speed of sound": 0.04, "Debye temperature": 13}}, {"method": "BLYP, from the elastic constants", "program": "our DFT code", "structure_from": "BLYP", "calculation": "Christoffel's equation for sound", "values": {"longitudinal speed of sound": 6.9, "transverse speed of sound": 4.07, "Debye temperature": 541}, "minus_measured": {"longitudinal speed of sound": -0.22, "transverse speed of sound": -0.24, "Debye temperature": -36}, "vCPU_hours": 0.31, "longest_run": "Our DFT code, BLYP relaxation in a fixed cell for the elastic constants (8 atoms, 2,205 k-points, 4 steps): 29 s on 16 vCPUs (AMD EPYC)"}, {"method": "PBE, from the elastic constants", "program": "our DFT code", "structure_from": "PBE", "calculation": "Christoffel's equation for sound", "values": {"longitudinal speed of sound": 7.18, "transverse speed of sound": 4.26, "Debye temperature": 572}, "minus_measured": {"longitudinal speed of sound": 0.06, "transverse speed of sound": -0.05, "Debye temperature": -5}, "vCPU_hours": 0.4, "longest_run": "Our DFT code, PBE relaxation in a fixed cell for the elastic constants (8 atoms, 2,420 k-points, 5 steps): 54 s on 16 vCPUs (Intel Xeon)"}, {"method": "PBEsol, from the elastic constants", "program": "our DFT code", "structure_from": "PBEsol", "calculation": "Christoffel's equation for sound", "values": {"longitudinal speed of sound": 7.3, "transverse speed of sound": 4.33, "Debye temperature": 586}, "minus_measured": {"longitudinal speed of sound": 0.18, "transverse speed of sound": 0.02, "Debye temperature": 9}, "vCPU_hours": 0.39, "longest_run": "Our DFT code, PBEsol relaxation in a fixed cell for the elastic constants (8 atoms, 2,420 k-points, 5 steps): 44 s on 16 vCPUs (AMD EPYC)"}, {"method": "revPBE, from the elastic constants", "program": "our DFT code", "structure_from": "revPBE", "calculation": "Christoffel's equation for sound", "values": {"longitudinal speed of sound": 7.13, "transverse speed of sound": 4.24, "Debye temperature": 568}, "minus_measured": {"longitudinal speed of sound": 0.01, "transverse speed of sound": -0.07, "Debye temperature": -9}, "vCPU_hours": 0.48, "longest_run": "Our DFT code, revPBE relaxation in a fixed cell for the elastic constants (8 atoms, 2,420 k-points, 4 steps): 47 s on 16 vCPUs (Intel Xeon)"}, {"method": "RPBE, from the elastic constants", "program": "our DFT code", "structure_from": "RPBE", "calculation": "Christoffel's equation for sound", "values": {"longitudinal speed of sound": 7.11, "transverse speed of sound": 4.23, "Debye temperature": 566}, "minus_measured": {"longitudinal speed of sound": -0.01, "transverse speed of sound": -0.08, "Debye temperature": -11}, "vCPU_hours": 0.51, "longest_run": "Our DFT code, RPBE relaxation in a fixed cell for the elastic constants (8 atoms, 2,420 k-points, 4 steps): 58 s on 16 vCPUs (Intel Xeon)"}], "GGAs with dispersion forces": [{"method": "BEEF-vdW, from the elastic constants", "program": "VASP 6.6.1", "structure_from": "BEEF-vdW", "calculation": "Christoffel's equation for sound", "values": {"longitudinal speed of sound": 7.21, "transverse speed of sound": 4.27, "Debye temperature": 573}, "minus_measured": {"longitudinal speed of sound": 0.09, "transverse speed of sound": -0.04, "Debye temperature": -4}}, {"method": "optB86b-vdW, from the elastic constants", "program": "VASP 6.6.1", "structure_from": "optB86b-vdW", "calculation": "Christoffel's equation for sound", "values": {"longitudinal speed of sound": 7.24, "transverse speed of sound": 4.27, "Debye temperature": 576}, "minus_measured": {"longitudinal speed of sound": 0.12, "transverse speed of sound": -0.04, "Debye temperature": -1}}, {"method": "optB88-vdW, from the elastic constants", "program": "VASP 6.6.1", "structure_from": "optB88-vdW", "calculation": "Christoffel's equation for sound", "values": {"longitudinal speed of sound": 7.15, "transverse speed of sound": 4.21, "Debye temperature": 565}, "minus_measured": {"longitudinal speed of sound": 0.03, "transverse speed of sound": -0.1, "Debye temperature": -12}}, {"method": "PBE+D3, from the elastic constants", "program": "our DFT code", "structure_from": "PBE+D3", "calculation": "Christoffel's equation for sound", "values": {"longitudinal speed of sound": 7.33, "transverse speed of sound": 4.34, "Debye temperature": 588}, "minus_measured": {"longitudinal speed of sound": 0.21, "transverse speed of sound": 0.03, "Debye temperature": 11}, "vCPU_hours": 0.34, "longest_run": "Our DFT code, PBE+D3 relaxation in a fixed cell for the elastic constants (8 atoms, 2,420 k-points, 4 steps): 46 s on 16 vCPUs (AMD EPYC)"}, {"method": "rev-vdW-DF2, from the elastic constants", "program": "VASP 6.6.1", "structure_from": "rev-vdW-DF2", "calculation": "Christoffel's equation for sound", "values": {"longitudinal speed of sound": 7.22, "transverse speed of sound": 4.27, "Debye temperature": 575}, "minus_measured": {"longitudinal speed of sound": 0.1, "transverse speed of sound": -0.04, "Debye temperature": -2}}, {"method": "revPBE+D3, from the elastic constants", "program": "our DFT code", "structure_from": "revPBE+D3", "calculation": "Christoffel's equation for sound", "values": {"longitudinal speed of sound": 7.41, "transverse speed of sound": 4.39, "Debye temperature": 598}, "minus_measured": {"longitudinal speed of sound": 0.29, "transverse speed of sound": 0.08, "Debye temperature": 21}, "vCPU_hours": 0.45, "longest_run": "Our DFT code, revPBE+D3 relaxation in a fixed cell for the elastic constants (8 atoms, 2,420 k-points, 4 steps): 45 s on 16 vCPUs (Intel Xeon)"}, {"method": "rVV10, from the elastic constants", "program": "VASP 6.6.1", "structure_from": "rVV10", "calculation": "Christoffel's equation for sound", "values": {"longitudinal speed of sound": 7.17, "transverse speed of sound": 4.22, "Debye temperature": 565}, "minus_measured": {"longitudinal speed of sound": 0.05, "transverse speed of sound": -0.09, "Debye temperature": -12}}, {"method": "vdW-DF-cx, from the elastic constants", "program": "VASP 6.6.1", "structure_from": "vdW-DF-cx", "calculation": "Christoffel's equation for sound", "values": {"longitudinal speed of sound": 7.28, "transverse speed of sound": 4.3, "Debye temperature": 581}, "minus_measured": {"longitudinal speed of sound": 0.16, "transverse speed of sound": -0.01, "Debye temperature": 4}}, {"method": "vdW-DF2, from the elastic constants", "program": "VASP 6.6.1", "structure_from": "vdW-DF2", "calculation": "Christoffel's equation for sound", "values": {"longitudinal speed of sound": 6.88, "transverse speed of sound": 4.05, "Debye temperature": 536}, "minus_measured": {"longitudinal speed of sound": -0.24, "transverse speed of sound": -0.26, "Debye temperature": -41}}, {"method": "vdW-DF3-opt2, from the elastic constants", "program": "VASP 6.6.1", "structure_from": "vdW-DF3-opt2", "calculation": "Christoffel's equation for sound", "values": {"longitudinal speed of sound": 7.24, "transverse speed of sound": 4.27, "Debye temperature": 576}, "minus_measured": {"longitudinal speed of sound": 0.12, "transverse speed of sound": -0.04, "Debye temperature": -1}}], "meta-GGAs": [{"method": "LAK, from the elastic constants", "program": "VASP 6.6.1", "structure_from": "LAK", "calculation": "Christoffel's equation for sound", "values": {"longitudinal speed of sound": 7.34, "transverse speed of sound": 4.34, "Debye temperature": 581}, "minus_measured": {"longitudinal speed of sound": 0.22, "transverse speed of sound": 0.03, "Debye temperature": 4}}, {"method": "MS2, from the elastic constants", "program": "VASP 6.6.1", "structure_from": "MS2", "calculation": "Christoffel's equation for sound", "values": {"longitudinal speed of sound": 7.35, "transverse speed of sound": 4.36, "Debye temperature": 588}, "minus_measured": {"longitudinal speed of sound": 0.23, "transverse speed of sound": 0.05, "Debye temperature": 11}}, {"method": "OFR2, from the elastic constants", "program": "VASP 6.6.1", "structure_from": "OFR2", "calculation": "Christoffel's equation for sound", "values": {"longitudinal speed of sound": 7.28, "transverse speed of sound": 4.27, "Debye temperature": 577}, "minus_measured": {"longitudinal speed of sound": 0.16, "transverse speed of sound": -0.04, "Debye temperature": 0}}, {"method": "revTPSS, from the elastic constants", "program": "VASP 6.6.1", "structure_from": "revTPSS", "calculation": "Christoffel's equation for sound", "values": {"longitudinal speed of sound": 7.34, "transverse speed of sound": 4.34, "Debye temperature": 587}, "minus_measured": {"longitudinal speed of sound": 0.22, "transverse speed of sound": 0.03, "Debye temperature": 10}}, {"method": "r²SCAN+D3, from the elastic constants", "program": "our DFT code", "structure_from": "r²SCAN+D3", "calculation": "Christoffel's equation for sound", "values": {"longitudinal speed of sound": 7.41, "transverse speed of sound": 4.36, "Debye temperature": 590}, "minus_measured": {"longitudinal speed of sound": 0.29, "transverse speed of sound": 0.05, "Debye temperature": 13}, "vCPU_hours": 0.95, "longest_run": "Our DFT code, r²SCAN+D3 relaxation in a fixed cell for the elastic constants (8 atoms, 2,420 k-points, 5 steps): 88 s on 16 vCPUs (Intel Xeon)"}, {"method": "r²SCAN+D4, from the elastic constants", "program": "our DFT code", "structure_from": "r²SCAN+D4", "calculation": "Christoffel's equation for sound", "values": {"longitudinal speed of sound": 7.37, "transverse speed of sound": 4.34, "Debye temperature": 586}, "minus_measured": {"longitudinal speed of sound": 0.25, "transverse speed of sound": 0.03, "Debye temperature": 9}, "vCPU_hours": 0.74, "longest_run": "Our DFT code, r²SCAN+D4 relaxation in a fixed cell for the elastic constants (8 atoms, 2,420 k-points, 5 steps): 93 s on 16 vCPUs (Intel Xeon)"}, {"method": "r²SCAN+rVV10, from the elastic constants", "program": "our DFT code", "structure_from": "r²SCAN+rVV10", "calculation": "Christoffel's equation for sound", "values": {"longitudinal speed of sound": 7.37, "transverse speed of sound": 4.34, "Debye temperature": 586}, "minus_measured": {"longitudinal speed of sound": 0.25, "transverse speed of sound": 0.03, "Debye temperature": 9}, "vCPU_hours": 0.78, "longest_run": "Our DFT code, r²SCAN+rVV10 relaxation in a fixed cell for the elastic constants (8 atoms, 2,420 k-points, 5 steps): 93 s on 16 vCPUs (Intel Xeon)"}, {"method": "r²SCAN, from the elastic constants", "program": "our DFT code", "structure_from": "r²SCAN", "calculation": "Christoffel's equation for sound", "values": {"longitudinal speed of sound": 7.34, "transverse speed of sound": 4.32, "Debye temperature": 582}, "minus_measured": {"longitudinal speed of sound": 0.22, "transverse speed of sound": 0.01, "Debye temperature": 5}, "vCPU_hours": 0.29, "H100_GPU_hours": 0.0067, "longest_run": "Our DFT code, r²SCAN relaxation in a fixed cell for the elastic constants (8 atoms, 2,420 k-points, 4 steps): 54 s on 4 vCPUs (Intel Xeon 6975P-C)"}, {"method": "r²SCAN, from the elastic constants", "program": "VASP 6.6.1", "structure_from": "r²SCAN", "calculation": "Christoffel's equation for sound", "values": {"longitudinal speed of sound": 7.34, "transverse speed of sound": 4.32, "Debye temperature": 583}, "minus_measured": {"longitudinal speed of sound": 0.22, "transverse speed of sound": 0.01, "Debye temperature": 6}}, {"method": "SCAN, from the elastic constants", "program": "VASP 6.6.1", "structure_from": "SCAN", "calculation": "Christoffel's equation for sound", "values": {"longitudinal speed of sound": 7.33, "transverse speed of sound": 4.31, "Debye temperature": 582}, "minus_measured": {"longitudinal speed of sound": 0.21, "transverse speed of sound": 0.0, "Debye temperature": 5}}], "hybrid functionals": [{"method": "B3LYP, from the polycrystal's moduli", "program": "our DFT code", "structure_from": "B3LYP", "calculation": "small strains in a hybrid", "notes": ["Our DFT code strained the relaxed crystal in B3LYP. Its stresses are corrected for a coarse k-mesh by runs of r²SCAN."], "caution": "Some of these results are doubtful; see the notes after them.", "values": {"Debye temperature": 573}, "minus_measured": {"Debye temperature": -4}, "vCPU_hours": 4.8, "longest_run": "Our DFT code, B3LYP relaxation in a fixed cell for the elastic constants (8 atoms, 128 k-points, 6 steps): 3.6 min on 16 vCPUs (Intel Xeon)", "notes_on_the_results": {"notes": ["With 243 k-points on the coarse mesh in place of 128, the bulk and shear moduli are 164 and 118 GPa, and single strains' stiffnesses move by up to 8%."]}}, {"method": "HSE06+D3, from the polycrystal's moduli", "program": "our DFT code", "structure_from": "HSE06+D3", "calculation": "small strains in HSE06", "notes": ["Our DFT code strained the relaxed crystal in HSE06+D3. Its stresses are corrected for a coarse k-mesh by runs of r²SCAN+rVV10."], "caution": "Some of these results are doubtful; see the notes after them.", "values": {"Debye temperature": 612}, "minus_measured": {"Debye temperature": 35}, "vCPU_hours": 3.5, "longest_run": "Our DFT code, HSE06+D3 relaxation in a fixed cell for the elastic constants (8 atoms, 128 k-points, 5 steps): 1.9 min on 16 vCPUs (AMD EPYC)", "notes_on_the_results": {"notes": ["With 162 k-points on the coarse mesh in place of 128, the bulk and shear moduli are 207 and 136 GPa, and single strains' stiffnesses move by up to 4%."]}}, {"method": "HSE06, from the polycrystal's moduli", "program": "our DFT code", "structure_from": "HSE06", "calculation": "small strains in HSE06", "notes": ["Our DFT code strained the relaxed crystal in HSE06. Its stresses are corrected for a coarse k-mesh by runs of r²SCAN."], "caution": "Some of these results are doubtful; see the notes after them.", "values": {"Debye temperature": 593}, "minus_measured": {"Debye temperature": 16}, "vCPU_hours": 3.9, "longest_run": "Our DFT code, HSE06 relaxation in a fixed cell for the elastic constants (8 atoms, 128 k-points, 5 steps): 2.3 min on 16 vCPUs (Intel Xeon)", "notes_on_the_results": {"notes": ["With 162 k-points on the coarse mesh in place of 128, the bulk and shear moduli are 184 and 126 GPa, and single strains' stiffnesses move by up to 4%."]}}, {"method": "HSEsol, from the polycrystal's moduli", "program": "our DFT code", "structure_from": "HSEsol", "calculation": "small strains in a hybrid", "notes": ["Our DFT code strained the relaxed crystal in HSEsol. Its stresses are corrected for a coarse k-mesh by runs of r²SCAN."], "caution": "Some of these results are doubtful; see the notes after them.", "values": {"Debye temperature": 602}, "minus_measured": {"Debye temperature": 25}, "vCPU_hours": 4.0, "longest_run": "Our DFT code, HSEsol relaxation in a fixed cell for the elastic constants (8 atoms, 128 k-points, 5 steps): 2.3 min on 16 vCPUs (Intel Xeon)", "notes_on_the_results": {"notes": ["With 162 k-points on the coarse mesh in place of 128, the bulk and shear moduli are 191 and 130 GPa, and single strains' stiffnesses move by up to 4%."]}}, {"method": "PBE0, from the polycrystal's moduli", "program": "our DFT code", "structure_from": "PBE0", "calculation": "small strains in a hybrid", "notes": ["Our DFT code strained the relaxed crystal in PBE0. Its stresses are corrected for a coarse k-mesh by runs of r²SCAN."], "caution": "Some of these results are doubtful; see the notes after them.", "values": {"Debye temperature": 608}, "minus_measured": {"Debye temperature": 31}, "vCPU_hours": 4.9, "longest_run": "Our DFT code, PBE0 relaxation in a fixed cell for the elastic constants (8 atoms, 128 k-points, 6 steps): 8.3 min on 16 vCPUs (Intel Xeon)", "notes_on_the_results": {"notes": ["With 162 k-points on the coarse mesh in place of 128, the bulk and shear moduli are 181 and 133 GPa, and single strains' stiffnesses move by up to 8%."]}}, {"method": "r²SCAN0, from the polycrystal's moduli", "program": "our DFT code", "structure_from": "r²SCAN0", "calculation": "small strains in a hybrid", "notes": ["Our DFT code strained the relaxed crystal in r²SCAN0. Its stresses are corrected for a coarse k-mesh by runs of r²SCAN."], "caution": "Some of these results are doubtful; see the notes after them.", "values": {"Debye temperature": 564}, "minus_measured": {"Debye temperature": -13}, "vCPU_hours": 4.3, "longest_run": "Our DFT code, r²SCAN0 relaxation in a fixed cell for the elastic constants (8 atoms, 128 k-points, 5 steps): 5.3 min on 16 vCPUs (Intel Xeon)", "notes_on_the_results": {"notes": ["With 162 k-points on the coarse mesh in place of 128, the bulk and shear moduli are 192 and 127 GPa, and single strains' stiffnesses move by up to 39%."]}}, {"method": "r²SCANh, from the polycrystal's moduli", "program": "our DFT code", "structure_from": "r²SCANh", "calculation": "small strains in a hybrid", "notes": ["Our DFT code strained the relaxed crystal in r²SCANh. Its stresses are corrected for a coarse k-mesh by runs of r²SCAN."], "caution": "Some of these results are doubtful; see the notes after them.", "values": {"Debye temperature": 581}, "minus_measured": {"Debye temperature": 4}, "vCPU_hours": 3.3, "longest_run": "Our DFT code, r²SCANh relaxation in a fixed cell for the elastic constants (8 atoms, 128 k-points, 3 steps): 2.0 min on 16 vCPUs (AMD EPYC)", "notes_on_the_results": {"notes": ["With 162 k-points on the coarse mesh in place of 128, the bulk and shear moduli are 187 and 121 GPa, and single strains' stiffnesses move by up to 5%."]}}]}, "notes_on_the_results": {"notes_on_several_methods": [{"methods": ["B3LYP, from the polycrystal's moduli", "HSE06+D3, from the polycrystal's moduli", "HSE06, from the polycrystal's moduli", "HSEsol, from the polycrystal's moduli", "PBE0, from the polycrystal's moduli", "r²SCAN0, from the polycrystal's moduli", "r²SCANh, from the polycrystal's moduli"], "note": "r²SCAN has next to no gap there, so that correction is rough."}]}}